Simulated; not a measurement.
{"formula": "ScRh", "space_group": "Pm-3m", "property": "cell", "units": {"volume": "Å³ per atom", "a": "Å"}, "notes": ["The measured volume is a single paper's, mostly at room temperature, and other papers' can differ from it by 1 or 2%.", "A calculated cell leaves out zero-point and thermal expansion, unless its method names them.", "The starting structure is a measured one from the Crystallography Open Database, with 2 atoms in the primitive cell.", "A method without structure_from relaxed the crystal itself. Its time sums all of its runs on this crystal, with any search of magnetic orders. A method with structure_from starts from that ground state, whose runs its time leaves out, and so does one with relaxed_again_from, which then relaxes the crystal by its own method. Runs on elements and free atoms, which many crystals share, are mostly left out too. Machines differ, so like runs' times can differ severalfold. K-points are counted before symmetry."], "measured": [{"quantity": "volume", "value": 16.45, "conditions": "at an unlisted temperature", "source": "Dwight et al., Acta Crystallographica 18, 835, 1965; COD 2310892"}, {"quantity": "a", "value": 3.204, "conditions": "at an unlisted temperature", "source": "Dwight et al., Acta Crystallographica 18, 835, 1965; COD 2310892"}], "calculated": {"learned potentials": [{"method": "MACE-MPA-0 (a learned potential that was trained on PBE), at its own relaxed structure and not DFT's", "program": "UPET 0.3.1; MACE 0.3.16; ASE 3.30", "calculation": "a look by learned potentials", "values": {"volume": 16.77}, "minus_measured": {"volume": 0.32}, "vCPU_hours": 0.17, "longest_run": "The learned potentials MACE-MPA-0, PET-MAD, PET-OMat and PET-OMATPES, relaxation in each (2 atoms): 26 s on 4 vCPUs (AMD EPYC)", "time_is_shared_with": ["PET-MAD", "PET-OMATPES", "PET-OMat"]}, {"method": "PET-MAD (a learned potential that was trained on r²SCAN), at its own relaxed structure and not DFT's", "program": "UPET 0.3.1; MACE 0.3.16; ASE 3.30", "calculation": "a look by learned potentials", "values": {"volume": 16.48}, "minus_measured": {"volume": 0.03}, "vCPU_hours": 0.17, "longest_run": "The learned potentials MACE-MPA-0, PET-MAD, PET-OMat and PET-OMATPES, relaxation in each (2 atoms): 26 s on 4 vCPUs (AMD EPYC)", "time_is_shared_with": ["PET-OMATPES", "PET-OMat", "MACE-MPA-0"]}, {"method": "PET-OMat (a learned potential that was trained on PBE), at its own relaxed structure and not DFT's", "program": "UPET 0.3.1; MACE 0.3.16; ASE 3.30", "calculation": "a look by learned potentials", "values": {"volume": 16.88}, "minus_measured": {"volume": 0.43}, "vCPU_hours": 0.17, "longest_run": "The learned potentials MACE-MPA-0, PET-MAD, PET-OMat and PET-OMATPES, relaxation in each (2 atoms): 26 s on 4 vCPUs (AMD EPYC)", "time_is_shared_with": ["PET-MAD", "PET-OMATPES", "MACE-MPA-0"]}, {"method": "PET-OMATPES (a learned potential that was trained on r²SCAN), at its own relaxed structure and not DFT's", "program": "UPET 0.3.1; MACE 0.3.16; ASE 3.30", "calculation": "a look by learned potentials", "values": {"volume": 16.63}, "minus_measured": {"volume": 0.18}, "vCPU_hours": 0.17, "longest_run": "The learned potentials MACE-MPA-0, PET-MAD, PET-OMat and PET-OMATPES, relaxation in each (2 atoms): 26 s on 4 vCPUs (AMD EPYC)", "time_is_shared_with": ["PET-MAD", "PET-OMat", "MACE-MPA-0"]}], "the local density approximation": [{"method": "LDA", "program": "our DFT code", "values": {"volume": 15.68, "a": 3.153}, "minus_measured": {"volume": -0.77, "a": -0.051}, "volume_above_measured_percent": -4.7, "vCPU_hours": 0.034, "longest_run": "Our DFT code, LDA relaxation (2 atoms, 6,912 k-points, 2 steps): 6 s on 4 vCPUs (Intel Xeon)"}], "GGAs": [{"method": "AM05", "program": "VASP 6.6.1", "values": {"volume": 16.15, "a": 3.184}, "minus_measured": {"volume": -0.3, "a": -0.02}, "volume_above_measured_percent": -1.8}, {"method": "BLYP", "program": "our DFT code", "values": {"volume": 17.47, "a": 3.269}, "minus_measured": {"volume": 1.02, "a": 0.065}, "volume_above_measured_percent": 6.2, "vCPU_hours": 0.036, "longest_run": "Our DFT code, BLYP relaxation (2 atoms, 6,912 k-points, 4 steps): 6 s on 4 vCPUs (Intel Xeon)"}, {"method": "PBE", "program": "VASP 6.6.1", "values": {"volume": 16.83, "a": 3.229}, "minus_measured": {"volume": 0.38, "a": 0.025}, "volume_above_measured_percent": 2.4}, {"method": "PBE", "program": "our DFT code", "values": {"volume": 16.83, "a": 3.229}, "minus_measured": {"volume": 0.38, "a": 0.025}, "volume_above_measured_percent": 2.4, "vCPU_hours": 0.046, "longest_run": "Our DFT code, PBE relaxation (2 atoms, 6,912 k-points, 2 steps): 10 s on 4 vCPUs (Intel Xeon)"}, {"method": "PBEsol", "program": "our DFT code", "values": {"volume": 16.16, "a": 3.185}, "minus_measured": {"volume": -0.29, "a": -0.019}, "volume_above_measured_percent": -1.7, "vCPU_hours": 0.057, "longest_run": "Our DFT code, PBEsol relaxation (2 atoms, 6,912 k-points, 4 steps): 15 s on 4 vCPUs (Intel Xeon)"}, {"method": "PBEsol", "program": "VASP 6.6.1", "values": {"volume": 16.16, "a": 3.185}, "minus_measured": {"volume": -0.29, "a": -0.019}, "volume_above_measured_percent": -1.7}, {"method": "revPBE", "program": "our DFT code", "values": {"volume": 17.15, "a": 3.249}, "minus_measured": {"volume": 0.7, "a": 0.045}, "volume_above_measured_percent": 4.3, "vCPU_hours": 0.057, "longest_run": "Our DFT code, revPBE relaxation (2 atoms, 6,912 k-points, 4 steps): 15 s on 4 vCPUs (Intel Xeon)"}, {"method": "RPBE", "program": "our DFT code", "values": {"volume": 17.27, "a": 3.257}, "minus_measured": {"volume": 0.82, "a": 0.053}, "volume_above_measured_percent": 5.0, "vCPU_hours": 0.053, "longest_run": "Our DFT code, RPBE relaxation (2 atoms, 6,912 k-points, 4 steps): 16 s on 4 vCPUs (Intel Xeon)"}], "GGAs with dispersion forces": [{"method": "BEEF-vdW", "program": "VASP 6.6.1", "values": {"volume": 16.98, "a": 3.238}, "minus_measured": {"volume": 0.53, "a": 0.034}, "volume_above_measured_percent": 3.2}, {"method": "optB86b-vdW", "program": "VASP 6.6.1", "values": {"volume": 16.41, "a": 3.202}, "minus_measured": {"volume": -0.04, "a": -0.002}, "volume_above_measured_percent": -0.2}, {"method": "optB88-vdW", "program": "VASP 6.6.1", "values": {"volume": 16.64, "a": 3.217}, "minus_measured": {"volume": 0.19, "a": 0.013}, "volume_above_measured_percent": 1.2}, {"method": "PBE+D3", "program": "our DFT code", "values": {"volume": 16.19, "a": 3.187}, "minus_measured": {"volume": -0.26, "a": -0.017}, "volume_above_measured_percent": -1.6, "vCPU_hours": 0.048, "longest_run": "Our DFT code, PBE+D3 relaxation (2 atoms, 6,912 k-points, 4 steps): 13 s on 4 vCPUs (Intel Xeon)"}, {"method": "rev-vdW-DF2", "program": "VASP 6.6.1", "values": {"volume": 16.45, "a": 3.204}, "minus_measured": {"volume": 0.0, "a": 0.0}, "volume_above_measured_percent": 0.0}, {"method": "revPBE+D3", "program": "our DFT code", "values": {"volume": 15.92, "a": 3.169}, "minus_measured": {"volume": -0.53, "a": -0.035}, "volume_above_measured_percent": -3.2, "vCPU_hours": 0.038, "longest_run": "Our DFT code, revPBE+D3 relaxation (2 atoms, 6,912 k-points, 4 steps): 8 s on 4 vCPUs (Intel Xeon)"}, {"method": "rVV10", "program": "VASP 6.6.1", "values": {"volume": 17.07, "a": 3.244}, "minus_measured": {"volume": 0.62, "a": 0.04}, "volume_above_measured_percent": 3.8}, {"method": "vdW-DF-cx", "program": "VASP 6.6.1", "values": {"volume": 16.22, "a": 3.189}, "minus_measured": {"volume": -0.23, "a": -0.015}, "volume_above_measured_percent": -1.4}, {"method": "vdW-DF2", "program": "VASP 6.6.1", "values": {"volume": 17.87, "a": 3.294}, "minus_measured": {"volume": 1.42, "a": 0.09}, "volume_above_measured_percent": 8.6}, {"method": "vdW-DF3-opt2", "program": "VASP 6.6.1", "values": {"volume": 16.39, "a": 3.2}, "minus_measured": {"volume": -0.06, "a": -0.004}, "volume_above_measured_percent": -0.4}], "meta-GGAs": [{"method": "LAK", "program": "VASP 6.6.1", "values": {"volume": 17.24, "a": 3.255}, "minus_measured": {"volume": 0.79, "a": 0.051}, "volume_above_measured_percent": 4.8}, {"method": "MS2", "program": "VASP 6.6.1", "values": {"volume": 16.48, "a": 3.206}, "minus_measured": {"volume": 0.03, "a": 0.002}, "volume_above_measured_percent": 0.2}, {"method": "revTPSS", "program": "VASP 6.6.1", "values": {"volume": 16.32, "a": 3.196}, "minus_measured": {"volume": -0.13, "a": -0.008}, "volume_above_measured_percent": -0.8}, {"method": "r²SCAN", "program": "our DFT code", "values": {"volume": 16.54, "a": 3.21}, "minus_measured": {"volume": 0.09, "a": 0.006}, "volume_above_measured_percent": 0.6, "vCPU_hours": 0.042, "longest_run": "Our DFT code, r²SCAN relaxation (2 atoms, 6,912 k-points, 4 steps): 8 s on 4 vCPUs (Intel Xeon)"}, {"method": "r²SCAN", "program": "VASP 6.6.1", "values": {"volume": 16.55, "a": 3.211}, "minus_measured": {"volume": 0.1, "a": 0.007}, "volume_above_measured_percent": 0.6}, {"method": "r²SCAN", "program": "ABINIT 10.8.3", "values": {"volume": 16.58, "a": 3.213}, "minus_measured": {"volume": 0.13, "a": 0.009}, "volume_above_measured_percent": 0.8}, {"method": "r²SCAN+D3", "program": "our DFT code", "values": {"volume": 16.26, "a": 3.192}, "minus_measured": {"volume": -0.19, "a": -0.012}, "volume_above_measured_percent": -1.2, "vCPU_hours": 0.057, "longest_run": "Our DFT code, r²SCAN+D3 relaxation (2 atoms, 6,912 k-points, 3 steps): 13 s on 4 vCPUs (Intel Xeon)"}, {"method": "r²SCAN+D4", "program": "our DFT code", "values": {"volume": 16.37, "a": 3.199}, "minus_measured": {"volume": -0.08, "a": -0.005}, "volume_above_measured_percent": -0.5, "vCPU_hours": 0.042, "longest_run": "Our DFT code, r²SCAN+D4 relaxation (2 atoms, 6,912 k-points, 4 steps): 9 s on 4 vCPUs (Intel Xeon)"}, {"method": "r²SCAN+rVV10", "program": "our DFT code", "values": {"volume": 16.37, "a": 3.199}, "minus_measured": {"volume": -0.08, "a": -0.005}, "volume_above_measured_percent": -0.4, "vCPU_hours": 0.042, "longest_run": "Our DFT code, r²SCAN+rVV10 relaxation (2 atoms, 6,912 k-points, 4 steps): 9 s on 4 vCPUs (Intel Xeon)"}, {"method": "SCAN", "program": "VASP 6.6.1", "values": {"volume": 16.35, "a": 3.198}, "minus_measured": {"volume": -0.1, "a": -0.006}, "volume_above_measured_percent": -0.6}], "hybrid functionals": [{"method": "B3LYP", "program": "our DFT code", "values": {"volume": 16.99, "a": 3.239}, "minus_measured": {"volume": 0.54, "a": 0.035}, "volume_above_measured_percent": 3.3, "vCPU_hours": 1.0, "longest_run": "Our DFT code, B3LYP relaxation (2 atoms, 1,372 k-points, 5 steps): 82 s on 16 vCPUs (AMD EPYC)"}, {"method": "HSE06", "program": "our DFT code", "values": {"volume": 16.47, "a": 3.206}, "minus_measured": {"volume": 0.02, "a": 0.002}, "volume_above_measured_percent": 0.2, "vCPU_hours": 0.86, "longest_run": "Our DFT code, HSE06 relaxation (2 atoms, 1,372 k-points, 4 steps): 87 s on 16 vCPUs (AMD EPYC)"}, {"method": "HSE06", "program": "VASP 6.6.1", "values": {"volume": 16.47, "a": 3.205}, "minus_measured": {"volume": 0.02, "a": 0.001}, "volume_above_measured_percent": 0.1}, {"method": "HSE06+D3", "program": "our DFT code", "values": {"volume": 15.67, "a": 3.153}, "minus_measured": {"volume": -0.78, "a": -0.051}, "volume_above_measured_percent": -4.7, "vCPU_hours": 1.1, "longest_run": "Our DFT code, HSE06+D3 relaxation (2 atoms, 1,372 k-points, 5 steps): 1.9 min on 16 vCPUs (Intel Xeon)"}, {"method": "HSEsol", "program": "our DFT code", "values": {"volume": 16.04, "a": 3.177}, "minus_measured": {"volume": -0.41, "a": -0.027}, "volume_above_measured_percent": -2.5, "vCPU_hours": 1.8, "longest_run": "Our DFT code, HSEsol single point (2 atoms, 1,372 k-points, spin-polarised): 2.3 min on 16 vCPUs (AMD EPYC)"}, {"method": "PBE0", "program": "our DFT code", "values": {"volume": 16.47, "a": 3.206}, "minus_measured": {"volume": 0.02, "a": 0.002}, "volume_above_measured_percent": 0.2, "vCPU_hours": 2.8, "longest_run": "Our DFT code, PBE0 single point (2 atoms, 1,372 k-points, spin-polarised): 6.7 min on 16 vCPUs (AMD EPYC)"}, {"method": "r²SCAN0", "program": "our DFT code", "values": {"volume": 16.33, "a": 3.197}, "minus_measured": {"volume": -0.12, "a": -0.007}, "volume_above_measured_percent": -0.7, "vCPU_hours": 1.5, "longest_run": "Our DFT code, r²SCAN0 single point (2 atoms, 1,372 k-points, spin-polarised): 2.3 min on 16 vCPUs (Intel Xeon)"}, {"method": "r²SCANh", "program": "our DFT code", "values": {"volume": 16.45, "a": 3.204}, "minus_measured": {"volume": 0.0, "a": 0.0}, "volume_above_measured_percent": 0.0, "vCPU_hours": 2.7, "longest_run": "Our DFT code, r²SCANh relaxation (2 atoms, 1,372 k-points, 4 steps): 4.8 min on 16 vCPUs (AMD EPYC)"}]}, "without_a_value": [{"methods": ["r²SCAN-L in VASP"], "why": "Our set-up doesn't run it."}, {"methods": ["OFR2 in VASP"], "why": "Our set-up doesn't run it."}]}